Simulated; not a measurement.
{"formula": "RbBr", "space_group": "Fm-3m", "property": "thermal conductivity of the lattice", "units": {"thermal conductivity of the lattice": "W/(m K)"}, "notes": ["Defects scatter too, so a real sample's value tends to lie below a perfect crystal's.", "The starting structure is a measured one from the Crystallography Open Database, with 2 atoms in the primitive cell.", "A method without structure_from relaxed the crystal itself. Its time sums all of its runs on this crystal, with any search of magnetic orders. A method with structure_from starts from that ground state, whose runs its time leaves out, and so does one with relaxed_again_from, which then relaxes the crystal by its own method. Runs on elements and free atoms, which many crystals share, are mostly left out too. Machines differ, so like runs' times can differ severalfold. K-points are counted before symmetry."], "measured": [{"quantity": "thermal conductivity of the lattice", "value": 3.8, "conditions": "at 300 K", "source": "quoted by Toher et al., arXiv:1407.7789, 2014"}], "calculated": {"other methods": [{"method": "Slack's formula on r²SCAN's elastic constants, at 300 K", "program": "dft", "structure_from": "r²SCAN", "calculation": "Christoffel's equation for sound", "notes": ["This is Slack's formula, with a Grüneisen parameter that is only guessed from Poisson's ratio. No scattering of phonons was calculated, and it is often over twofold off."], "values": {"thermal conductivity of the lattice": 1.58}, "minus_measured": {"thermal conductivity of the lattice": -2.22}, "vCPU_hours": 0.0067, "longest_run": "r²SCAN relaxation in a fixed cell for the elastic constants (2 atoms, 6×6×6 k-mesh, 1 step): 3 s on 4 vCPUs (Intel Xeon)"}]}}